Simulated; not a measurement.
{"formula": "KZn4(BO3)3", "space_group": "P2/c", "property": "cell", "units": {"volume": "Å³ per atom", "a": "Å", "b": "Å", "c": "Å", "β": "degrees"}, "notes": ["The measured volume is a single paper's, mostly at room temperature, and other papers' can differ from it by 1 or 2%.", "A calculated cell leaves out zero-point and thermal expansion, unless its method names them.", "The starting structure is a measured one from the Crystallography Open Database, with 34 atoms in the primitive cell.", "The measured cell has been carried to the calculated one's setting, which needn't be its paper's.", "A method without structure_from relaxed the crystal itself. Its time sums all of its runs on this crystal, with any search of magnetic orders. A method with structure_from starts from that ground state, whose runs its time leaves out, and so does one with relaxed_again_from, which then relaxes the crystal by its own method. Runs on elements and free atoms, which many crystals share, are mostly left out too. Machines differ, so like runs' times can differ severalfold. K-points are counted before symmetry."], "measured": [{"quantity": "volume", "value": 12.7, "conditions": "at an unlisted temperature", "source": "Chen et al., Solid State Sciences, 2004; COD 1510922"}, {"quantity": "a", "value": 6.882, "conditions": "at an unlisted temperature", "source": "Chen et al., Solid State Sciences, 2004; COD 1510922"}, {"quantity": "b", "value": 4.994, "conditions": "at an unlisted temperature", "source": "Chen et al., Solid State Sciences, 2004; COD 1510922"}, {"quantity": "c", "value": 12.575, "conditions": "at an unlisted temperature", "source": "Chen et al., Solid State Sciences, 2004; COD 1510922"}, {"quantity": "β", "value": 92.95, "conditions": "at an unlisted temperature", "source": "Chen et al., Solid State Sciences, 2004; COD 1510922"}], "calculated": {"the local density approximation": [{"method": "LDA", "program": "our DFT code", "values": {"volume": 12.1, "a": 6.819, "b": 4.941, "c": 12.226, "β": 92.6}, "minus_measured": {"volume": -0.6, "a": -0.063, "b": -0.053, "c": -0.349, "β": -0.35}, "volume_above_measured_percent": -4.7, "vCPU_hours": 0.15, "longest_run": "Our DFT code, LDA single point (34 atoms, 24 k-points, spin-polarised): 17 s on 4 vCPUs (AMD EPYC)"}], "GGAs": [{"method": "AM05", "program": "VASP 6.6.1", "values": {"volume": 12.94, "a": 6.97, "b": 5.002, "c": 12.65, "β": 93.98}, "minus_measured": {"volume": 0.24, "a": 0.088, "b": 0.008, "c": 0.075, "β": 1.03}, "volume_above_measured_percent": 1.9}, {"method": "BLYP", "program": "our DFT code", "values": {"volume": 13.74, "a": 7.102, "b": 5.087, "c": 12.969, "β": 94.7}, "minus_measured": {"volume": 1.04, "a": 0.22, "b": 0.093, "c": 0.394, "β": 1.75}, "volume_above_measured_percent": 8.2, "vCPU_hours": 0.19, "longest_run": "Our DFT code, BLYP single point (34 atoms, 24 k-points, spin-polarised): 19 s on 4 vCPUs (AMD EPYC)"}, {"method": "PBE", "program": "VASP 6.6.1", "values": {"volume": 13.32, "a": 7.035, "b": 5.048, "c": 12.789, "β": 94.12}, "minus_measured": {"volume": 0.62, "a": 0.153, "b": 0.054, "c": 0.214, "β": 1.17}, "volume_above_measured_percent": 4.9}, {"method": "PBE", "program": "our DFT code", "values": {"volume": 13.31, "a": 7.031, "b": 5.047, "c": 12.783, "β": 94.11}, "minus_measured": {"volume": 0.61, "a": 0.149, "b": 0.053, "c": 0.208, "β": 1.16}, "volume_above_measured_percent": 4.8, "vCPU_hours": 0.29, "longest_run": "Our DFT code, PBE single point with band energies (34 atoms, 24 k-points, bands at 26 k-points): 27 s on 16 vCPUs (Intel Xeon)"}, {"method": "PBEsol", "program": "our DFT code", "values": {"volume": 12.73, "a": 6.928, "b": 4.992, "c": 12.535, "β": 93.52}, "minus_measured": {"volume": 0.03, "a": 0.046, "b": -0.002, "c": -0.04, "β": 0.57}, "volume_above_measured_percent": 0.3, "vCPU_hours": 0.16, "longest_run": "Our DFT code, PBEsol single point (34 atoms, 24 k-points, spin-polarised): 18 s on 4 vCPUs (AMD EPYC)"}, {"method": "PBEsol", "program": "VASP 6.6.1", "values": {"volume": 12.74, "a": 6.931, "b": 4.994, "c": 12.533, "β": 93.46}, "minus_measured": {"volume": 0.04, "a": 0.049, "b": 0.0, "c": -0.042, "β": 0.51}, "volume_above_measured_percent": 0.3}, {"method": "revPBE", "program": "our DFT code", "values": {"volume": 13.76, "a": 7.105, "b": 5.081, "c": 12.998, "β": 94.61}, "minus_measured": {"volume": 1.06, "a": 0.223, "b": 0.087, "c": 0.423, "β": 1.66}, "volume_above_measured_percent": 8.4, "vCPU_hours": 0.22, "longest_run": "Our DFT code, revPBE single point (34 atoms, 24 k-points, spin-polarised): 19 s on 4 vCPUs (AMD EPYC)"}, {"method": "RPBE", "program": "our DFT code", "values": {"volume": 13.87, "a": 7.124, "b": 5.093, "c": 13.045, "β": 94.67}, "minus_measured": {"volume": 1.17, "a": 0.242, "b": 0.099, "c": 0.47, "β": 1.72}, "volume_above_measured_percent": 9.3, "vCPU_hours": 0.22, "longest_run": "Our DFT code, RPBE single point (34 atoms, 24 k-points, spin-polarised): 19 s on 4 vCPUs (AMD EPYC)"}], "GGAs with dispersion forces": [{"method": "BEEF-vdW", "program": "VASP 6.6.1", "values": {"volume": 13.31, "a": 7.006, "b": 5.059, "c": 12.787, "β": 93.45}, "minus_measured": {"volume": 0.61, "a": 0.124, "b": 0.065, "c": 0.212, "β": 0.5}, "volume_above_measured_percent": 4.8}, {"method": "optB86b-vdW", "program": "VASP 6.6.1", "values": {"volume": 12.64, "a": 6.87, "b": 5.02, "c": 12.465, "β": 91.97}, "minus_measured": {"volume": -0.06, "a": -0.012, "b": 0.026, "c": -0.11, "β": -0.98}, "volume_above_measured_percent": -0.5}, {"method": "optB88-vdW", "program": "VASP 6.6.1", "values": {"volume": 12.74, "a": 6.9, "b": 5.028, "c": 12.491, "β": 92.22}, "minus_measured": {"volume": 0.04, "a": 0.018, "b": 0.034, "c": -0.084, "β": -0.73}, "volume_above_measured_percent": 0.3}, {"method": "PBE+D3", "program": "our DFT code", "values": {"volume": 12.8, "a": 6.929, "b": 5.016, "c": 12.539, "β": 92.88}, "minus_measured": {"volume": 0.1, "a": 0.047, "b": 0.022, "c": -0.036, "β": -0.07}, "volume_above_measured_percent": 0.8, "vCPU_hours": 0.26, "longest_run": "Our DFT code, PBE+D3 single point with band energies (34 atoms, 24 k-points, bands at 21 k-points): 22 s on 16 vCPUs (Intel Xeon)"}, {"method": "rev-vdW-DF2", "program": "VASP 6.6.1", "values": {"volume": 12.74, "a": 6.902, "b": 5.019, "c": 12.514, "β": 92.54}, "minus_measured": {"volume": 0.04, "a": 0.02, "b": 0.025, "c": -0.061, "β": -0.41}, "volume_above_measured_percent": 0.3}, {"method": "revPBE+D3", "program": "our DFT code", "values": {"volume": 12.77, "a": 6.896, "b": 5.025, "c": 12.542, "β": 92.22}, "minus_measured": {"volume": 0.07, "a": 0.014, "b": 0.031, "c": -0.033, "β": -0.73}, "volume_above_measured_percent": 0.6, "vCPU_hours": 0.16, "longest_run": "Our DFT code, revPBE+D3 single point (34 atoms, 24 k-points, spin-polarised): 19 s on 4 vCPUs (AMD EPYC)"}, {"method": "rVV10", "program": "VASP 6.6.1", "values": {"volume": 12.9, "a": 6.952, "b": 5.049, "c": 12.511, "β": 92.48}, "minus_measured": {"volume": 0.2, "a": 0.07, "b": 0.055, "c": -0.064, "β": -0.47}, "volume_above_measured_percent": 1.6}, {"method": "vdW-DF-cx", "program": "VASP 6.6.1", "values": {"volume": 12.62, "a": 6.861, "b": 5.011, "c": 12.484, "β": 92.1}, "minus_measured": {"volume": -0.08, "a": -0.021, "b": 0.017, "c": -0.091, "β": -0.85}, "volume_above_measured_percent": -0.6}, {"method": "vdW-DF2", "program": "VASP 6.6.1", "values": {"volume": 13.52, "a": 7.058, "b": 5.102, "c": 12.79, "β": 93.38}, "minus_measured": {"volume": 0.82, "a": 0.176, "b": 0.108, "c": 0.215, "β": 0.43}, "volume_above_measured_percent": 6.5}, {"method": "vdW-DF3-opt2", "program": "VASP 6.6.1", "values": {"volume": 12.63, "a": 6.88, "b": 5.012, "c": 12.466, "β": 92.35}, "minus_measured": {"volume": -0.07, "a": -0.002, "b": 0.018, "c": -0.109, "β": -0.6}, "volume_above_measured_percent": -0.5}], "meta-GGAs": [{"method": "LAK", "program": "VASP 6.6.1", "values": {"volume": 12.92, "a": 6.961, "b": 5.026, "c": 12.574, "β": 93.22}, "minus_measured": {"volume": 0.22, "a": 0.079, "b": 0.032, "c": -0.001, "β": 0.27}, "volume_above_measured_percent": 1.8}, {"method": "MS2", "program": "VASP 6.6.1", "values": {"volume": 12.65, "a": 6.897, "b": 4.984, "c": 12.535, "β": 93.38}, "minus_measured": {"volume": -0.05, "a": 0.015, "b": -0.01, "c": -0.04, "β": 0.43}, "volume_above_measured_percent": -0.3}, {"method": "revTPSS", "program": "VASP 6.6.1", "values": {"volume": 13.08, "a": 7.005, "b": 5.029, "c": 12.652, "β": 93.77}, "minus_measured": {"volume": 0.38, "a": 0.123, "b": 0.035, "c": 0.077, "β": 0.82}, "volume_above_measured_percent": 3.0}, {"method": "r²SCAN", "program": "our DFT code", "values": {"volume": 12.64, "a": 6.891, "b": 4.99, "c": 12.508, "β": 92.81}, "minus_measured": {"volume": -0.06, "a": 0.009, "b": -0.004, "c": -0.067, "β": -0.14}, "volume_above_measured_percent": -0.5, "vCPU_hours": 0.35, "longest_run": "Our DFT code, r²SCAN single point with band energies (34 atoms, 24 k-points, bands at 77 k-points): 46 s on 16 vCPUs (Intel Xeon)"}, {"method": "r²SCAN", "program": "VASP 6.6.1", "values": {"volume": 12.67, "a": 6.886, "b": 4.994, "c": 12.548, "β": 93.02}, "minus_measured": {"volume": -0.03, "a": 0.004, "b": 0.0, "c": -0.027, "β": 0.07}, "volume_above_measured_percent": -0.2}, {"method": "r²SCAN", "program": "ABINIT 10.8.3", "values": {"volume": 12.68, "a": 6.9, "b": 4.995, "c": 12.519, "β": 92.81}, "minus_measured": {"volume": -0.02, "a": 0.018, "b": 0.001, "c": -0.056, "β": -0.14}, "volume_above_measured_percent": -0.2}, {"method": "r²SCAN+D3", "program": "our DFT code", "values": {"volume": 12.38, "a": 6.831, "b": 4.979, "c": 12.38, "β": 91.96}, "minus_measured": {"volume": -0.32, "a": -0.051, "b": -0.015, "c": -0.195, "β": -0.99}, "volume_above_measured_percent": -2.5, "vCPU_hours": 0.21, "longest_run": "Our DFT code, r²SCAN+D3 single point with band energies (34 atoms, 24 k-points, bands at 77 k-points): 13 s on 16 vCPUs (AMD EPYC)"}, {"method": "r²SCAN+D4", "program": "our DFT code", "values": {"volume": 12.43, "a": 6.845, "b": 4.981, "c": 12.406, "β": 92.16}, "minus_measured": {"volume": -0.27, "a": -0.037, "b": -0.013, "c": -0.169, "β": -0.79}, "volume_above_measured_percent": -2.1, "vCPU_hours": 0.22, "longest_run": "Our DFT code, r²SCAN+D4 single point with band energies (34 atoms, 24 k-points, bands at 77 k-points): 13 s on 16 vCPUs (AMD EPYC)"}, {"method": "r²SCAN+rVV10", "program": "our DFT code", "values": {"volume": 12.31, "a": 6.801, "b": 4.981, "c": 12.359, "β": 91.61}, "minus_measured": {"volume": -0.39, "a": -0.081, "b": -0.013, "c": -0.216, "β": -1.34}, "volume_above_measured_percent": -3.0, "vCPU_hours": 0.25, "longest_run": "Our DFT code, r²SCAN+rVV10 single point with band energies (34 atoms, 24 k-points, bands at 77 k-points): 14 s on 16 vCPUs (AMD EPYC)"}, {"method": "SCAN", "program": "VASP 6.6.1", "values": {"volume": 12.53, "a": 6.866, "b": 4.981, "c": 12.466, "β": 92.75}, "minus_measured": {"volume": -0.17, "a": -0.016, "b": -0.013, "c": -0.109, "β": -0.2}, "volume_above_measured_percent": -1.3}], "hybrid functionals": [{"method": "B3LYP", "program": "our DFT code", "values": {"volume": 13.3, "a": 7.022, "b": 5.037, "c": 12.826, "β": 94.32}, "minus_measured": {"volume": 0.6, "a": 0.14, "b": 0.043, "c": 0.251, "β": 1.37}, "volume_above_measured_percent": 4.8, "vCPU_hours": 0.53, "longest_run": "Our DFT code, B3LYP relaxation (34 atoms, 8 k-points, 7 steps): 48 s on 16 vCPUs (AMD EPYC)"}, {"method": "HSE06", "program": "our DFT code", "values": {"volume": 12.98, "a": 6.952, "b": 5.004, "c": 12.711, "β": 93.86}, "minus_measured": {"volume": 0.28, "a": 0.07, "b": 0.01, "c": 0.136, "β": 0.91}, "volume_above_measured_percent": 2.2, "vCPU_hours": 0.55, "longest_run": "Our DFT code, HSE06 relaxation (34 atoms, 8 k-points, 6 steps): 35 s on 16 vCPUs (AMD EPYC)"}, {"method": "HSE06", "program": "VASP 6.6.1", "values": {"volume": 13.01, "a": 6.97, "b": 5.004, "c": 12.71, "β": 94.03}, "minus_measured": {"volume": 0.31, "a": 0.088, "b": 0.01, "c": 0.135, "β": 1.08}, "volume_above_measured_percent": 2.5}, {"method": "HSE06+D3", "program": "our DFT code", "values": {"volume": 12.44, "a": 6.839, "b": 4.973, "c": 12.452, "β": 92.53}, "minus_measured": {"volume": -0.26, "a": -0.043, "b": -0.021, "c": -0.123, "β": -0.42}, "volume_above_measured_percent": -2.0, "vCPU_hours": 0.87, "longest_run": "Our DFT code, HSE06+D3 relaxation (34 atoms, 8 k-points, 6 steps): 1.9 min on 16 vCPUs (Intel Xeon)"}, {"method": "HSEsol", "program": "our DFT code", "values": {"volume": 12.57, "a": 6.889, "b": 4.966, "c": 12.519, "β": 93.47}, "minus_measured": {"volume": -0.13, "a": 0.007, "b": -0.028, "c": -0.056, "β": 0.52}, "volume_above_measured_percent": -1.0, "vCPU_hours": 2.1, "longest_run": "Our DFT code, HSEsol relaxation (34 atoms, 8 k-points, 8 steps): 4.9 min on 16 vCPUs (AMD EPYC)"}, {"method": "PBE0", "program": "our DFT code", "values": {"volume": 12.96, "a": 6.946, "b": 5.003, "c": 12.704, "β": 93.8}, "minus_measured": {"volume": 0.26, "a": 0.064, "b": 0.009, "c": 0.129, "β": 0.85}, "volume_above_measured_percent": 2.1, "vCPU_hours": 0.55, "longest_run": "Our DFT code, PBE0 relaxation (34 atoms, 8 k-points, 6 steps): 43 s on 16 vCPUs (AMD EPYC)"}, {"method": "r²SCAN0", "program": "our DFT code", "values": {"volume": 12.55, "a": 6.867, "b": 4.97, "c": 12.516, "β": 92.98}, "minus_measured": {"volume": -0.15, "a": -0.015, "b": -0.024, "c": -0.059, "β": 0.03}, "volume_above_measured_percent": -1.2, "vCPU_hours": 0.82, "longest_run": "Our DFT code, r²SCAN0 relaxation (34 atoms, 8 k-points, 5 steps): 1.7 min on 16 vCPUs (Intel Xeon)"}, {"method": "r²SCANh", "program": "our DFT code", "values": {"volume": 12.6, "a": 6.881, "b": 4.982, "c": 12.512, "β": 92.88}, "minus_measured": {"volume": -0.1, "a": -0.001, "b": -0.012, "c": -0.063, "β": -0.07}, "volume_above_measured_percent": -0.8, "vCPU_hours": 0.5, "longest_run": "Our DFT code, r²SCANh relaxation (34 atoms, 8 k-points, 5 steps): 34 s on 16 vCPUs (AMD EPYC)"}]}, "without_a_value": [{"methods": ["r²SCAN-L in VASP"], "why": "Our set-up doesn't run it."}, {"methods": ["OFR2 in VASP"], "why": "Our set-up doesn't run it."}]}